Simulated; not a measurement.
{"formula": "Tl2Cu2SnS4", "space_group": "Ibam", "property": "cell", "units": {"volume": "Å³ per atom", "a": "Å", "b": "Å", "c": "Å"}, "notes": ["The measured volume is a single paper's, mostly at room temperature, and other papers' can differ from it by 1 or 2%.", "A calculated cell leaves out zero-point and thermal expansion, unless its method names them.", "The starting structure is a measured one from the Crystallography Open Database, with 18 atoms in the primitive cell.", "A method without structure_from relaxed the crystal itself. Its time sums all of its runs on this crystal, with any search of magnetic orders. A method with structure_from starts from that ground state, whose runs its time leaves out, and so does one with relaxed_again_from, which then relaxes the crystal by its own method. Runs on elements and free atoms, which many crystals share, are mostly left out too. Machines differ, so like runs' times can differ severalfold. K-points are counted before symmetry."], "measured": [{"quantity": "volume", "value": 22.58, "conditions": "at 175 K", "source": "McGuire et al., Chemistry of Materials, 2005; COD 4000522"}, {"quantity": "a", "value": 5.379, "conditions": "at 175 K", "source": "McGuire et al., Chemistry of Materials, 2005; COD 4000522"}, {"quantity": "b", "value": 11.268, "conditions": "at 175 K", "source": "McGuire et al., Chemistry of Materials, 2005; COD 4000522"}, {"quantity": "c", "value": 13.413, "conditions": "at 175 K", "source": "McGuire et al., Chemistry of Materials, 2005; COD 4000522"}], "calculated": {"the local density approximation": [{"method": "LDA", "program": "our DFT code", "values": {"volume": 21.0, "a": 5.119, "b": 11.168, "c": 13.225}, "minus_measured": {"volume": -1.58, "a": -0.26, "b": -0.1, "c": -0.188}, "volume_above_measured_percent": -7.0, "vCPU_hours": 0.52, "longest_run": "Our DFT code, LDA single point (18 atoms, 96 k-points, spin-polarised, light settings): 32 s on 4 vCPUs (Intel Xeon)"}], "GGAs": [{"method": "AM05", "program": "VASP 6.6.1", "values": {"volume": 22.42, "a": 5.201, "b": 11.474, "c": 13.524}, "minus_measured": {"volume": -0.16, "a": -0.178, "b": 0.206, "c": 0.111}, "volume_above_measured_percent": -0.7}, {"method": "BLYP", "program": "our DFT code", "values": {"volume": 26.13, "a": 5.534, "b": 12.009, "c": 14.156}, "minus_measured": {"volume": 3.55, "a": 0.155, "b": 0.741, "c": 0.743}, "volume_above_measured_percent": 15.7, "vCPU_hours": 0.22, "longest_run": "Our DFT code, BLYP single point (18 atoms, 96 k-points): 30 s on 4 vCPUs (Intel Xeon)"}, {"method": "PBE", "program": "VASP 6.6.1", "values": {"volume": 23.8, "a": 5.317, "b": 11.71, "c": 13.762}, "minus_measured": {"volume": 1.22, "a": -0.062, "b": 0.442, "c": 0.349}, "volume_above_measured_percent": 5.4}, {"method": "PBE", "program": "our DFT code", "values": {"volume": 23.78, "a": 5.313, "b": 11.711, "c": 13.76}, "minus_measured": {"volume": 1.2, "a": -0.066, "b": 0.443, "c": 0.347}, "volume_above_measured_percent": 5.3, "vCPU_hours": 0.24, "longest_run": "Our DFT code, PBE single point (18 atoms, 96 k-points): 27 s on 4 vCPUs (Intel Xeon)"}, {"method": "PBEsol", "program": "our DFT code", "values": {"volume": 21.92, "a": 5.196, "b": 11.339, "c": 13.391}, "minus_measured": {"volume": -0.66, "a": -0.183, "b": 0.071, "c": -0.022}, "volume_above_measured_percent": -2.9, "vCPU_hours": 0.36, "longest_run": "Our DFT code, PBEsol single point with band energies (18 atoms, 135 k-points, bands at 10 k-points): 29 s on 4 vCPUs (Intel Xeon)"}, {"method": "PBEsol", "program": "VASP 6.6.1", "values": {"volume": 21.91, "a": 5.207, "b": 11.323, "c": 13.379}, "minus_measured": {"volume": -0.67, "a": -0.172, "b": 0.055, "c": -0.034}, "volume_above_measured_percent": -3.0}, {"method": "revPBE", "program": "our DFT code", "values": {"volume": 24.95, "a": 5.376, "b": 11.929, "c": 14.009}, "minus_measured": {"volume": 2.37, "a": -0.003, "b": 0.661, "c": 0.596}, "volume_above_measured_percent": 10.5, "vCPU_hours": 0.23, "longest_run": "Our DFT code, revPBE single point (18 atoms, 96 k-points): 30 s on 4 vCPUs (Intel Xeon)"}, {"method": "RPBE", "program": "our DFT code", "values": {"volume": 25.43, "a": 5.404, "b": 12.005, "c": 14.111}, "minus_measured": {"volume": 2.85, "a": 0.025, "b": 0.737, "c": 0.698}, "volume_above_measured_percent": 12.6, "vCPU_hours": 0.24, "longest_run": "Our DFT code, RPBE single point (18 atoms, 96 k-points): 29 s on 4 vCPUs (Intel Xeon)"}], "GGAs with dispersion forces": [{"method": "BEEF-vdW", "program": "VASP 6.6.1", "values": {"volume": 24.47, "a": 5.463, "b": 11.64, "c": 13.852}, "minus_measured": {"volume": 1.89, "a": 0.084, "b": 0.372, "c": 0.439}, "volume_above_measured_percent": 8.3}, {"method": "optB86b-vdW", "program": "VASP 6.6.1", "values": {"volume": 22.59, "a": 5.292, "b": 11.382, "c": 13.501}, "minus_measured": {"volume": 0.01, "a": -0.087, "b": 0.114, "c": 0.088}, "volume_above_measured_percent": 0.0}, {"method": "optB88-vdW", "program": "VASP 6.6.1", "values": {"volume": 23.26, "a": 5.363, "b": 11.481, "c": 13.598}, "minus_measured": {"volume": 0.68, "a": -0.016, "b": 0.213, "c": 0.185}, "volume_above_measured_percent": 3.0}, {"method": "PBE+D3", "program": "our DFT code", "caution": "Some of these results are doubtful; see the notes after them.", "values": {"volume": 23.65, "a": 5.32, "b": 11.609, "c": 13.784}, "minus_measured": {"volume": 1.07, "a": -0.059, "b": 0.341, "c": 0.371}, "volume_above_measured_percent": 4.7, "vCPU_hours": 0.23, "longest_run": "Our DFT code, PBE+D3 single point (18 atoms, 96 k-points): 25 s on 4 vCPUs (Intel Xeon)", "notes_on_the_results": {"notes": ["D3's coefficients change steeply with this crystal's size, which may have given it a false cell, energy, modulus or magnetic order."]}}, {"method": "rev-vdW-DF2", "program": "VASP 6.6.1", "values": {"volume": 22.78, "a": 5.308, "b": 11.421, "c": 13.53}, "minus_measured": {"volume": 0.2, "a": -0.071, "b": 0.153, "c": 0.117}, "volume_above_measured_percent": 0.9}, {"method": "revPBE+D3", "program": "our DFT code", "caution": "Some of these results are doubtful; see the notes after them.", "values": {"volume": 23.73, "a": 5.325, "b": 11.578, "c": 13.859}, "minus_measured": {"volume": 1.15, "a": -0.054, "b": 0.31, "c": 0.446}, "volume_above_measured_percent": 5.1, "vCPU_hours": 0.24, "longest_run": "Our DFT code, revPBE+D3 single point (18 atoms, 96 k-points): 27 s on 4 vCPUs (Intel Xeon)", "notes_on_the_results": {"notes": ["D3's coefficients change steeply with this crystal's size, which may have given it a false cell, energy, modulus or magnetic order."]}}, {"method": "rVV10", "program": "VASP 6.6.1", "values": {"volume": 23.57, "a": 5.402, "b": 11.515, "c": 13.638}, "minus_measured": {"volume": 0.99, "a": 0.023, "b": 0.247, "c": 0.225}, "volume_above_measured_percent": 4.4}, {"method": "vdW-DF-cx", "program": "VASP 6.6.1", "values": {"volume": 22.08, "a": 5.255, "b": 11.279, "c": 13.408}, "minus_measured": {"volume": -0.5, "a": -0.124, "b": 0.011, "c": -0.005}, "volume_above_measured_percent": -2.2}, {"method": "vdW-DF2", "program": "VASP 6.6.1", "caution": "Some of these results are doubtful; see the notes after them.", "values": {"volume": 27.19, "a": 6.05, "b": 11.806, "c": 13.706}, "minus_measured": {"volume": 4.61, "a": 0.671, "b": 0.538, "c": 0.293}, "volume_above_measured_percent": 20.4, "notes_on_the_results": {"notes": ["Its relaxation moved far from the starting structure, so its bonding may differ from the real crystal's."]}}, {"method": "vdW-DF3-opt2", "program": "VASP 6.6.1", "values": {"volume": 22.59, "a": 5.296, "b": 11.382, "c": 13.494}, "minus_measured": {"volume": 0.01, "a": -0.083, "b": 0.114, "c": 0.081}, "volume_above_measured_percent": 0.1}], "meta-GGAs": [{"method": "LAK", "program": "VASP 6.6.1", "values": {"volume": 24.72, "a": 5.444, "b": 11.737, "c": 13.926}, "minus_measured": {"volume": 2.14, "a": 0.065, "b": 0.469, "c": 0.513}, "volume_above_measured_percent": 9.4}, {"method": "MS2", "program": "VASP 6.6.1", "values": {"volume": 22.56, "a": 5.212, "b": 11.441, "c": 13.62}, "minus_measured": {"volume": -0.02, "a": -0.167, "b": 0.173, "c": 0.207}, "volume_above_measured_percent": -0.1}, {"method": "OFR2", "program": "VASP 6.6.1", "values": {"volume": 22.25, "a": 5.225, "b": 11.394, "c": 13.456}, "minus_measured": {"volume": -0.33, "a": -0.154, "b": 0.126, "c": 0.043}, "volume_above_measured_percent": -1.5}, {"method": "r²SCAN", "program": "our DFT code", "values": {"volume": 23.01, "a": 5.29, "b": 11.503, "c": 13.614}, "minus_measured": {"volume": 0.43, "a": -0.089, "b": 0.235, "c": 0.201}, "volume_above_measured_percent": 1.9, "vCPU_hours": 0.51, "longest_run": "Our DFT code, r²SCAN relaxation (18 atoms, 72 k-points, 8 steps): 2.5 min on 4 vCPUs (AMD EPYC 7R43)"}, {"method": "r²SCAN", "program": "VASP 6.6.1", "values": {"volume": 22.97, "a": 5.288, "b": 11.493, "c": 13.603}, "minus_measured": {"volume": 0.39, "a": -0.091, "b": 0.225, "c": 0.19}, "volume_above_measured_percent": 1.7}, {"method": "r²SCAN", "program": "ABINIT 10.8.3", "values": {"volume": 23.06, "a": 5.291, "b": 11.519, "c": 13.62}, "minus_measured": {"volume": 0.48, "a": -0.088, "b": 0.251, "c": 0.207}, "volume_above_measured_percent": 2.1}, {"method": "r²SCAN+D3", "program": "our DFT code", "values": {"volume": 22.42, "a": 5.264, "b": 11.365, "c": 13.493}, "minus_measured": {"volume": -0.16, "a": -0.115, "b": 0.097, "c": 0.08}, "volume_above_measured_percent": -0.7, "vCPU_hours": 0.26, "longest_run": "Our DFT code, r²SCAN+D3 single point (18 atoms, 24 k-points, spin-polarised): 27 s on 4 vCPUs (Intel Xeon)"}, {"method": "r²SCAN+D4", "program": "our DFT code", "values": {"volume": 22.62, "a": 5.278, "b": 11.405, "c": 13.527}, "minus_measured": {"volume": 0.04, "a": -0.101, "b": 0.137, "c": 0.114}, "volume_above_measured_percent": 0.2, "vCPU_hours": 0.27, "longest_run": "Our DFT code, r²SCAN+D4 single point (18 atoms, 24 k-points, spin-polarised): 30 s on 4 vCPUs (Intel Xeon)"}, {"method": "r²SCAN+rVV10", "program": "our DFT code", "values": {"volume": 22.37, "a": 5.266, "b": 11.35, "c": 13.476}, "minus_measured": {"volume": -0.21, "a": -0.113, "b": 0.082, "c": 0.063}, "volume_above_measured_percent": -0.9, "vCPU_hours": 0.34, "longest_run": "Our DFT code, r²SCAN+rVV10 single point (18 atoms, 24 k-points, spin-polarised): 28 s on 4 vCPUs (Intel Xeon)"}, {"method": "SCAN", "program": "VASP 6.6.1", "values": {"volume": 22.81, "a": 5.241, "b": 11.509, "c": 13.617}, "minus_measured": {"volume": 0.23, "a": -0.138, "b": 0.241, "c": 0.204}, "volume_above_measured_percent": 1.0}], "hybrid functionals": [{"method": "B3LYP", "program": "our DFT code", "values": {"volume": 25.36, "a": 5.597, "b": 11.688, "c": 13.954}, "minus_measured": {"volume": 2.78, "a": 0.218, "b": 0.42, "c": 0.541}, "volume_above_measured_percent": 12.3, "vCPU_hours": 3.0, "longest_run": "Our DFT code, B3LYP single point (18 atoms, 24 k-points, spin-polarised): 2.6 min on 16 vCPUs (AMD EPYC)"}, {"method": "HSE06", "program": "our DFT code", "values": {"volume": 23.46, "a": 5.388, "b": 11.495, "c": 13.635}, "minus_measured": {"volume": 0.88, "a": 0.009, "b": 0.227, "c": 0.222}, "volume_above_measured_percent": 3.9, "vCPU_hours": 3.3, "longest_run": "Our DFT code, HSE06 single point (18 atoms, 24 k-points, spin-polarised): 4.8 min on 16 vCPUs (AMD EPYC)"}, {"method": "HSE06+D3", "program": "our DFT code", "values": {"volume": 21.7, "a": 5.28, "b": 11.132, "c": 13.29}, "minus_measured": {"volume": -0.88, "a": -0.099, "b": -0.136, "c": -0.123}, "volume_above_measured_percent": -3.9, "vCPU_hours": 2.5, "longest_run": "Our DFT code, HSE06+D3 single point (18 atoms, 24 k-points, spin-polarised): 3.4 min on 16 vCPUs (AMD EPYC)"}, {"method": "HSEsol", "program": "our DFT code", "values": {"volume": 22.18, "a": 5.282, "b": 11.288, "c": 13.392}, "minus_measured": {"volume": -0.4, "a": -0.097, "b": 0.02, "c": -0.021}, "volume_above_measured_percent": -1.8, "vCPU_hours": 6.8, "longest_run": "Our DFT code, HSEsol single point (18 atoms, 24 k-points, spin-polarised): 6.0 min on 16 vCPUs (Intel Xeon)"}, {"method": "PBE0", "program": "our DFT code", "values": {"volume": 23.39, "a": 5.385, "b": 11.477, "c": 13.624}, "minus_measured": {"volume": 0.81, "a": 0.006, "b": 0.209, "c": 0.211}, "volume_above_measured_percent": 3.6, "vCPU_hours": 4.4, "longest_run": "Our DFT code, PBE0 single point (18 atoms, 24 k-points, spin-polarised): 6.0 min on 16 vCPUs (Intel Xeon)"}, {"method": "r²SCAN0", "program": "our DFT code", "values": {"volume": 23.06, "a": 5.372, "b": 11.392, "c": 13.562}, "minus_measured": {"volume": 0.48, "a": -0.007, "b": 0.124, "c": 0.149}, "volume_above_measured_percent": 2.1, "vCPU_hours": 3.3, "longest_run": "Our DFT code, r²SCAN0 single point (18 atoms, 24 k-points, spin-polarised): 4.5 min on 16 vCPUs (AMD EPYC)"}, {"method": "r²SCANh", "program": "our DFT code", "values": {"volume": 23.02, "a": 5.317, "b": 11.456, "c": 13.603}, "minus_measured": {"volume": 0.44, "a": -0.062, "b": 0.188, "c": 0.19}, "volume_above_measured_percent": 1.9, "vCPU_hours": 3.0, "longest_run": "Our DFT code, r²SCANh single point (18 atoms, 24 k-points, spin-polarised): 2.8 min on 16 vCPUs (AMD EPYC)"}]}, "without_a_value": [{"methods": ["revTPSS in VASP"], "why": "Our set-up doesn't run it."}, {"methods": ["r²SCAN-L in VASP"], "why": "Our set-up doesn't run it."}]}